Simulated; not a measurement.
{"formula": "Ti", "space_group": "P6_3/mmc", "property": "cell", "units": {"volume": "Å³ per atom", "a": "Å", "c": "Å"}, "notes": ["The measured volume is a single paper's, mostly at room temperature, and other papers' can differ from it by 1 or 2%.", "A calculated cell leaves out zero-point and thermal expansion, unless its method names them.", "The starting structure is a measured one from the Crystallography Open Database, with 2 atoms in the primitive cell.", "A method without structure_from relaxed the crystal itself. Its time sums all of its runs on this crystal, with any search of magnetic orders. A method with structure_from starts from that ground state, whose runs its time leaves out, and so does one with relaxed_again_from, which then relaxes the crystal by its own method. Runs on elements and free atoms, which many crystals share, are mostly left out too. Machines differ, so like runs' times can differ severalfold. K-points are counted before symmetry."], "measured": [{"quantity": "volume", "value": 17.66, "conditions": "at an unlisted temperature", "source": "Acta Geologica Sinica 87, 1275, 2013; COD 9017383"}, {"quantity": "a", "value": 2.95, "conditions": "at an unlisted temperature", "source": "Acta Geologica Sinica 87, 1275, 2013; COD 9017383"}, {"quantity": "c", "value": 4.686, "conditions": "at an unlisted temperature", "source": "Acta Geologica Sinica 87, 1275, 2013; COD 9017383"}], "calculated": {"the local density approximation": [{"method": "LDA", "program": "our DFT code", "values": {"volume": 16.1, "a": 2.864, "c": 4.534}, "minus_measured": {"volume": -1.56, "a": -0.086, "c": -0.152}, "volume_above_measured_percent": -8.8, "vCPU_hours": 0.051, "longest_run": "Our DFT code, LDA relaxation (2 atoms, 7,935 k-points, 4 steps): 10 s on 4 vCPUs (AMD EPYC)"}], "GGAs": [{"method": "AM05", "program": "VASP 6.6.1", "values": {"volume": 16.75, "a": 2.902, "c": 4.594}, "minus_measured": {"volume": -0.91, "a": -0.048, "c": -0.092}, "volume_above_measured_percent": -5.2}, {"method": "BLYP", "program": "our DFT code", "values": {"volume": 17.79, "a": 2.962, "c": 4.682}, "minus_measured": {"volume": 0.13, "a": 0.012, "c": -0.004}, "volume_above_measured_percent": 0.7, "vCPU_hours": 0.06, "longest_run": "Our DFT code, BLYP single point (4 atoms, 882 k-points, spin-polarised, light settings): 23 s on 4 vCPUs (Intel Xeon)"}, {"method": "PBE", "program": "our DFT code", "values": {"volume": 17.39, "a": 2.939, "c": 4.65}, "minus_measured": {"volume": -0.27, "a": -0.011, "c": -0.036}, "volume_above_measured_percent": -1.5, "vCPU_hours": 0.041, "longest_run": "Our DFT code, PBE relaxation (2 atoms, 7,406 k-points, 4 steps): 9 s on 4 vCPUs (AMD EPYC)"}, {"method": "PBEsol", "program": "our DFT code", "values": {"volume": 16.72, "a": 2.901, "c": 4.589}, "minus_measured": {"volume": -0.94, "a": -0.049, "c": -0.097}, "volume_above_measured_percent": -5.3, "vCPU_hours": 0.11, "longest_run": "Our DFT code, PBEsol relaxation (2 atoms, 7,935 k-points, 4 steps): 22 s on 4 vCPUs (Intel Xeon)"}, {"method": "revPBE", "program": "our DFT code", "values": {"volume": 17.76, "a": 2.959, "c": 4.684}, "minus_measured": {"volume": 0.1, "a": 0.009, "c": -0.002}, "volume_above_measured_percent": 0.6, "vCPU_hours": 0.08, "longest_run": "Our DFT code, revPBE single point (4 atoms, 882 k-points, spin-polarised, light settings): 17 s on 4 vCPUs (Intel Xeon)"}, {"method": "RPBE", "program": "our DFT code", "values": {"volume": 17.9, "a": 2.967, "c": 4.696}, "minus_measured": {"volume": 0.24, "a": 0.017, "c": 0.01}, "volume_above_measured_percent": 1.4, "vCPU_hours": 0.044, "longest_run": "Our DFT code, RPBE relaxation (2 atoms, 6,776 k-points, 4 steps): 10 s on 4 vCPUs (AMD EPYC)"}, {"method": "PBEsol, at 300 K with vibrations, on the crystal relaxed again in that", "program": "Our DFT code; the learned potential PET-OMAD; the learned potential PET-MAD; the learned potential PET-OMat", "relaxed_again_from": "r²SCAN", "calculation": "quasi-harmonic phonons", "notes": ["Learned potentials only chose its wavevectors and screened its stability."], "values": {"volume": 16.86}, "details": {"volume": "and 16.72 without them"}, "minus_measured": {"volume": -0.8}, "vCPU_hours": 21, "longest_run": "Our DFT code, PBEsol single point (24 atoms, 96 k-points): 52 s on 16 vCPUs (Intel Xeon)"}], "GGAs with dispersion forces": [{"method": "BEEF-vdW", "program": "VASP 6.6.1", "values": {"volume": 17.33, "a": 2.934, "c": 4.648}, "minus_measured": {"volume": -0.33, "a": -0.016, "c": -0.038}, "volume_above_measured_percent": -1.9}, {"method": "optB86b-vdW", "program": "VASP 6.6.1", "values": {"volume": 16.91, "a": 2.911, "c": 4.608}, "minus_measured": {"volume": -0.75, "a": -0.039, "c": -0.078}, "volume_above_measured_percent": -4.2}, {"method": "optB88-vdW", "program": "VASP 6.6.1", "values": {"volume": 17.06, "a": 2.92, "c": 4.62}, "minus_measured": {"volume": -0.6, "a": -0.03, "c": -0.066}, "volume_above_measured_percent": -3.4}, {"method": "PBE+D3", "program": "our DFT code", "values": {"volume": 16.5, "a": 2.887, "c": 4.572}, "minus_measured": {"volume": -1.16, "a": -0.063, "c": -0.114}, "volume_above_measured_percent": -6.5, "vCPU_hours": 0.044, "longest_run": "Our DFT code, PBE+D3 single point (4 atoms, 1,152 k-points, spin-polarised, light settings): 7 s on 4 vCPUs (AMD EPYC)"}, {"method": "rev-vdW-DF2", "program": "VASP 6.6.1", "values": {"volume": 16.95, "a": 2.913, "c": 4.612}, "minus_measured": {"volume": -0.71, "a": -0.037, "c": -0.074}, "volume_above_measured_percent": -4.0}, {"method": "revPBE+D3", "program": "our DFT code", "values": {"volume": 16.07, "a": 2.861, "c": 4.535}, "minus_measured": {"volume": -1.59, "a": -0.089, "c": -0.151}, "volume_above_measured_percent": -9.0, "vCPU_hours": 0.05, "longest_run": "Our DFT code, revPBE+D3 relaxation (2 atoms, 7,935 k-points, 4 steps): 10 s on 4 vCPUs (AMD EPYC)"}, {"method": "rVV10", "program": "VASP 6.6.1", "values": {"volume": 17.4, "a": 2.938, "c": 4.655}, "minus_measured": {"volume": -0.26, "a": -0.012, "c": -0.031}, "volume_above_measured_percent": -1.5}, {"method": "vdW-DF-cx", "program": "VASP 6.6.1", "values": {"volume": 16.76, "a": 2.903, "c": 4.595}, "minus_measured": {"volume": -0.9, "a": -0.047, "c": -0.091}, "volume_above_measured_percent": -5.1}, {"method": "vdW-DF2", "program": "VASP 6.6.1", "values": {"volume": 17.97, "a": 2.97, "c": 4.704}, "minus_measured": {"volume": 0.31, "a": 0.02, "c": 0.018}, "volume_above_measured_percent": 1.7}, {"method": "vdW-DF3-opt2", "program": "VASP 6.6.1", "values": {"volume": 16.87, "a": 2.909, "c": 4.605}, "minus_measured": {"volume": -0.79, "a": -0.041, "c": -0.081}, "volume_above_measured_percent": -4.5}], "meta-GGAs": [{"method": "LAK", "program": "VASP 6.6.1", "values": {"volume": 18.05, "a": 2.975, "c": 4.71}, "minus_measured": {"volume": 0.39, "a": 0.025, "c": 0.024}, "volume_above_measured_percent": 2.2}, {"method": "MS2", "program": "VASP 6.6.1", "values": {"volume": 17.19, "a": 2.928, "c": 4.631}, "minus_measured": {"volume": -0.47, "a": -0.022, "c": -0.055}, "volume_above_measured_percent": -2.6}, {"method": "OFR2", "program": "VASP 6.6.1", "values": {"volume": 17.02, "a": 2.917, "c": 4.619}, "minus_measured": {"volume": -0.64, "a": -0.033, "c": -0.067}, "volume_above_measured_percent": -3.6}, {"method": "revTPSS", "program": "VASP 6.6.1", "values": {"volume": 16.96, "a": 2.913, "c": 4.616}, "minus_measured": {"volume": -0.7, "a": -0.037, "c": -0.07}, "volume_above_measured_percent": -4.0}, {"method": "r²SCAN", "program": "our DFT code", "values": {"volume": 17.3, "a": 2.936, "c": 4.638}, "minus_measured": {"volume": -0.36, "a": -0.014, "c": -0.048}, "volume_above_measured_percent": -2.0, "vCPU_hours": 0.064, "longest_run": "Our DFT code, r²SCAN relaxation (2 atoms, 7,406 k-points, 4 steps): 38 s on 4 vCPUs (Intel Xeon)"}, {"method": "r²SCAN", "program": "VASP 6.6.1", "values": {"volume": 17.31, "a": 2.936, "c": 4.637}, "minus_measured": {"volume": -0.35, "a": -0.014, "c": -0.049}, "volume_above_measured_percent": -2.0}, {"method": "r²SCAN+D3", "program": "our DFT code", "values": {"volume": 16.91, "a": 2.913, "c": 4.601}, "minus_measured": {"volume": -0.75, "a": -0.037, "c": -0.085}, "volume_above_measured_percent": -4.2, "vCPU_hours": 0.038, "longest_run": "Our DFT code, r²SCAN+D3 relaxation (2 atoms, 7,935 k-points, 4 steps): 12 s on 4 vCPUs (AMD EPYC)"}, {"method": "r²SCAN+D4", "program": "our DFT code", "values": {"volume": 17.22, "a": 2.931, "c": 4.63}, "minus_measured": {"volume": -0.44, "a": -0.019, "c": -0.056}, "volume_above_measured_percent": -2.5, "vCPU_hours": 0.036, "longest_run": "Our DFT code, r²SCAN+D4 relaxation (2 atoms, 7,406 k-points, 4 steps): 11 s on 4 vCPUs (AMD EPYC)"}, {"method": "r²SCAN+rVV10", "program": "our DFT code", "values": {"volume": 17.17, "a": 2.928, "c": 4.625}, "minus_measured": {"volume": -0.49, "a": -0.022, "c": -0.061}, "volume_above_measured_percent": -2.8, "vCPU_hours": 0.071, "longest_run": "Our DFT code, r²SCAN+rVV10 relaxation (2 atoms, 3,179 k-points, 6 steps): 12 s on 4 vCPUs (AMD EPYC)"}, {"method": "SCAN", "program": "VASP 6.6.1", "values": {"volume": 17.18, "a": 2.928, "c": 4.626}, "minus_measured": {"volume": -0.48, "a": -0.022, "c": -0.06}, "volume_above_measured_percent": -2.7}, {"method": "r²SCAN, at 300 K with vibrations", "program": "Our DFT code; the learned potential PET-OMAD; the learned potential PET-MAD; the learned potential PET-OMat", "structure_from": "r²SCAN", "calculation": "quasi-harmonic phonons", "notes": ["Learned potentials only chose its wavevectors and screened its stability."], "values": {"volume": 17.44}, "details": {"volume": "and 17.30 without them"}, "minus_measured": {"volume": -0.22}, "vCPU_hours": 51, "longest_run": "Our DFT code, r²SCAN single point (24 atoms, 96 k-points): 1.8 min on 16 vCPUs (Intel Xeon)"}], "hybrid functionals": [{"method": "B3LYP", "program": "our DFT code", "values": {"volume": 17.41, "a": 2.939, "c": 4.656}, "minus_measured": {"volume": -0.25, "a": -0.011, "c": -0.03}, "volume_above_measured_percent": -1.4, "vCPU_hours": 1.6, "longest_run": "Our DFT code, B3LYP relaxation (2 atoms, 1,521 k-points, 4 steps): 2.1 min on 16 vCPUs (AMD EPYC)"}, {"method": "HSE06", "program": "our DFT code", "values": {"volume": 17.18, "a": 2.927, "c": 4.632}, "minus_measured": {"volume": -0.48, "a": -0.023, "c": -0.054}, "volume_above_measured_percent": -2.7, "vCPU_hours": 3.7, "longest_run": "Our DFT code, HSE06 single point (2 atoms, 1,521 k-points, spin-polarised): 5.0 min on 16 vCPUs (Intel Xeon)"}, {"method": "HSE06+D3", "program": "our DFT code", "values": {"volume": 16.1, "a": 2.864, "c": 4.531}, "minus_measured": {"volume": -1.56, "a": -0.086, "c": -0.155}, "volume_above_measured_percent": -8.8, "vCPU_hours": 1.7, "longest_run": "Our DFT code, HSE06+D3 relaxation (2 atoms, 1,521 k-points, 5 steps): 2.4 min on 16 vCPUs (Intel Xeon)"}, {"method": "HSEsol", "program": "our DFT code", "values": {"volume": 16.72, "a": 2.901, "c": 4.588}, "minus_measured": {"volume": -0.94, "a": -0.049, "c": -0.098}, "volume_above_measured_percent": -5.3, "vCPU_hours": 2.7, "longest_run": "Our DFT code, HSEsol relaxation (2 atoms, 1,521 k-points, 5 steps): 3.8 min on 16 vCPUs (Intel Xeon)"}, {"method": "PBE0", "program": "our DFT code", "values": {"volume": 17.16, "a": 2.925, "c": 4.633}, "minus_measured": {"volume": -0.5, "a": -0.025, "c": -0.053}, "volume_above_measured_percent": -2.8, "vCPU_hours": 2.5, "longest_run": "Our DFT code, PBE0 single point (2 atoms, 1,521 k-points, spin-polarised): 5.1 min on 16 vCPUs (Intel Xeon)"}, {"method": "r²SCAN0", "program": "our DFT code", "values": {"volume": 17.15, "a": 2.925, "c": 4.63}, "minus_measured": {"volume": -0.51, "a": -0.025, "c": -0.056}, "volume_above_measured_percent": -2.9, "vCPU_hours": 3.5, "longest_run": "Our DFT code, r²SCAN0 single point (2 atoms, 1,521 k-points, spin-polarised): 7.3 min on 16 vCPUs (Intel Xeon)"}, {"method": "r²SCANh", "program": "our DFT code", "values": {"volume": 17.23, "a": 2.93, "c": 4.637}, "minus_measured": {"volume": -0.43, "a": -0.02, "c": -0.049}, "volume_above_measured_percent": -2.4, "vCPU_hours": 2.0, "longest_run": "Our DFT code, r²SCANh relaxation (2 atoms, 1,521 k-points, 4 steps): 3.2 min on 16 vCPUs (Intel Xeon)"}]}, "without_a_value": [{"methods": ["AFQMC on the volume, on r²SCAN in our DFT code"], "why": "Our set-up doesn't run it: As it's set up here, AFQMC walks closed shells at one k-point, so it takes only an insulator without moments, and this crystal isn't one."}]}